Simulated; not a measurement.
{"formula": "TbMnO3", "space_group": "Pnma", "property": "cell", "units": {"volume": "Å³ per atom", "a": "Å", "b": "Å", "c": "Å"}, "notes": ["The measured volume is a single paper's, mostly at room temperature, and other papers' can differ from it by 1 or 2%.", "A calculated cell leaves out zero-point and thermal expansion, unless its method names them.", "The starting structure is a measured one from the Crystallography Open Database, with 20 atoms in the primitive cell.", "Our PAW files hold the 4f electrons of Tb in the core, as those of a trivalent ion, so its 4f moments and levels are left out unless a method treats that shell by name.", "The ground states with a U are in r²SCAN+U (U = 1.7 eV on Mn) and PBE+U (U = 3.9 eV on Mn).", "Each ground state has the lowest of a few collinear magnetic orders, which needn't be the real crystal's.", "A method without structure_from relaxed the crystal itself. Its time sums all of its runs on this crystal, with any search of magnetic orders. A method with structure_from starts from that ground state, whose runs its time leaves out, and so does one with relaxed_again_from, which then relaxes the crystal by its own method. Runs on elements and free atoms, which many crystals share, are mostly left out too. Machines differ, so like runs' times can differ severalfold. K-points are counted before symmetry."], "measured": [{"quantity": "volume", "value": 11.49, "conditions": "at an unlisted temperature", "source": "Blasco et al., Physical Review B 62, 5609, 2000; COD 1525688"}, {"quantity": "a", "value": 5.856, "conditions": "at an unlisted temperature", "source": "Blasco et al., Physical Review B 62, 5609, 2000; COD 1525688"}, {"quantity": "b", "value": 7.401, "conditions": "at an unlisted temperature", "source": "Blasco et al., Physical Review B 62, 5609, 2000; COD 1525688"}, {"quantity": "c", "value": 5.302, "conditions": "at an unlisted temperature", "source": "Blasco et al., Physical Review B 62, 5609, 2000; COD 1525688"}], "calculated": {"the local density approximation": [{"method": "LDA", "program": "our DFT code", "notes": ["The ground state's runs didn't search the filling of the open d or f shell, so a state of lower energy, perhaps with a gap, may have been missed."], "values": {"volume": 10.58, "a": 5.696, "b": 7.244, "c": 5.13}, "minus_measured": {"volume": -0.91, "a": -0.16, "b": -0.157, "c": -0.172}, "volume_above_measured_percent": -7.9, "magnetic_order": "antiferromagnetic", "vCPU_hours": 27, "longest_run": "Our DFT code, LDA relaxation (40 atoms, 96 k-points, spin-polarised, 12 steps): 27 min on 16 vCPUs (Intel Xeon)"}], "GGAs": [{"method": "AM05", "program": "VASP 6.6.1", "values": {"volume": 11.1, "a": 5.829, "b": 7.303, "c": 5.214}, "minus_measured": {"volume": -0.39, "a": -0.027, "b": -0.098, "c": -0.088}, "volume_above_measured_percent": -3.4, "magnetic_order": "antiferromagnetic"}, {"method": "BLYP", "program": "our DFT code", "values": {"volume": 12.06, "a": 6.05, "b": 7.42, "c": 5.373}, "minus_measured": {"volume": 0.57, "a": 0.194, "b": 0.019, "c": 0.071}, "volume_above_measured_percent": 5.0, "magnetic_order": "antiferromagnetic", "vCPU_hours": 4.0, "longest_run": "Our DFT code, BLYP single point with band energies (40 atoms, 80 k-points, bands at 86 k-points, spin-polarised): 3.2 min on 16 vCPUs (Intel Xeon)"}, {"method": "PBE", "program": "our DFT code", "values": {"volume": 11.6, "a": 5.944, "b": 7.369, "c": 5.297}, "minus_measured": {"volume": 0.11, "a": 0.088, "b": -0.032, "c": -0.005}, "volume_above_measured_percent": 1.0, "magnetic_order": "antiferromagnetic", "vCPU_hours": 6.2, "longest_run": "Our DFT code, PBE relaxation (40 atoms, 36 k-points, spin-polarised, 8 steps): 4.0 min on 16 vCPUs (Intel Xeon)"}, {"method": "PBEsol", "program": "our DFT code", "values": {"volume": 11.06, "a": 5.824, "b": 7.295, "c": 5.208}, "minus_measured": {"volume": -0.43, "a": -0.032, "b": -0.106, "c": -0.094}, "volume_above_measured_percent": -3.7, "magnetic_order": "antiferromagnetic", "vCPU_hours": 23, "longest_run": "Our DFT code, PBEsol relaxation (40 atoms, 96 k-points, spin-polarised, 13 steps): 20 min on 16 vCPUs (Intel Xeon)"}, {"method": "revPBE", "program": "our DFT code", "values": {"volume": 11.9, "a": 6.009, "b": 7.409, "c": 5.344}, "minus_measured": {"volume": 0.41, "a": 0.153, "b": 0.008, "c": 0.042}, "volume_above_measured_percent": 3.5, "magnetic_order": "antiferromagnetic", "vCPU_hours": 6.9, "longest_run": "Our DFT code, revPBE relaxation (20 atoms, 160 k-points, spin-polarised, 9 steps): 3.8 min on 16 vCPUs (Intel Xeon)"}, {"method": "RPBE", "program": "our DFT code", "values": {"volume": 12.01, "a": 6.034, "b": 7.424, "c": 5.362}, "minus_measured": {"volume": 0.52, "a": 0.178, "b": 0.023, "c": 0.06}, "volume_above_measured_percent": 4.5, "magnetic_order": "antiferromagnetic", "vCPU_hours": 9.1, "longest_run": "Our DFT code, RPBE relaxation (40 atoms, 36 k-points, spin-polarised, 11 steps): 7.6 min on 16 vCPUs (Intel Xeon)"}], "GGAs with dispersion forces": [{"method": "BEEF-vdW", "program": "VASP 6.6.1", "values": {"volume": 11.81, "a": 5.976, "b": 7.409, "c": 5.333}, "minus_measured": {"volume": 0.32, "a": 0.12, "b": 0.008, "c": 0.031}, "volume_above_measured_percent": 2.7, "magnetic_order": "antiferromagnetic"}, {"method": "optB86b-vdW", "program": "VASP 6.6.1", "values": {"volume": 11.28, "a": 5.856, "b": 7.35, "c": 5.242}, "minus_measured": {"volume": -0.21, "a": 0.0, "b": -0.051, "c": -0.06}, "volume_above_measured_percent": -1.8, "magnetic_order": "antiferromagnetic"}, {"method": "optB88-vdW", "program": "VASP 6.6.1", "values": {"volume": 11.43, "a": 5.887, "b": 7.37, "c": 5.268}, "minus_measured": {"volume": -0.06, "a": 0.031, "b": -0.031, "c": -0.034}, "volume_above_measured_percent": -0.5, "magnetic_order": "antiferromagnetic"}, {"method": "PBE+D3", "program": "our DFT code", "values": {"volume": 11.35, "a": 5.876, "b": 7.351, "c": 5.256}, "minus_measured": {"volume": -0.14, "a": 0.02, "b": -0.05, "c": -0.046}, "volume_above_measured_percent": -1.2, "magnetic_order": "antiferromagnetic", "vCPU_hours": 15, "longest_run": "Our DFT code, PBE+D3 relaxation (40 atoms, 90 k-points, spin-polarised, 17 steps): 9.4 min on 16 vCPUs (Intel Xeon)"}, {"method": "rev-vdW-DF2", "program": "VASP 6.6.1", "values": {"volume": 11.3, "a": 5.864, "b": 7.349, "c": 5.246}, "minus_measured": {"volume": -0.19, "a": 0.008, "b": -0.052, "c": -0.056}, "volume_above_measured_percent": -1.6, "magnetic_order": "antiferromagnetic"}, {"method": "revPBE+D3", "program": "our DFT code", "values": {"volume": 11.41, "a": 5.877, "b": 7.371, "c": 5.266}, "minus_measured": {"volume": -0.08, "a": 0.021, "b": -0.03, "c": -0.036}, "volume_above_measured_percent": -0.7, "magnetic_order": "antiferromagnetic", "vCPU_hours": 13, "longest_run": "Our DFT code, revPBE+D3 relaxation (40 atoms, 90 k-points, spin-polarised, 11 steps): 8.3 min on 16 vCPUs (Intel Xeon)"}, {"method": "rVV10", "program": "VASP 6.6.1", "values": {"volume": 11.7, "a": 5.941, "b": 7.413, "c": 5.315}, "minus_measured": {"volume": 0.21, "a": 0.085, "b": 0.012, "c": 0.013}, "volume_above_measured_percent": 1.9, "magnetic_order": "antiferromagnetic"}, {"method": "vdW-DF-cx", "program": "VASP 6.6.1", "values": {"volume": 11.15, "a": 5.828, "b": 7.33, "c": 5.219}, "minus_measured": {"volume": -0.34, "a": -0.028, "b": -0.071, "c": -0.083}, "volume_above_measured_percent": -3.0, "magnetic_order": "antiferromagnetic"}, {"method": "vdW-DF2", "program": "VASP 6.6.1", "values": {"volume": 12.27, "a": 6.067, "b": 7.487, "c": 5.403}, "minus_measured": {"volume": 0.78, "a": 0.211, "b": 0.086, "c": 0.101}, "volume_above_measured_percent": 6.8, "magnetic_order": "antiferromagnetic"}, {"method": "vdW-DF3-opt2", "program": "VASP 6.6.1", "values": {"volume": 11.24, "a": 5.852, "b": 7.34, "c": 5.235}, "minus_measured": {"volume": -0.25, "a": -0.004, "b": -0.061, "c": -0.067}, "volume_above_measured_percent": -2.2, "magnetic_order": "antiferromagnetic"}], "meta-GGAs": [{"method": "LAK", "program": "VASP 6.6.1", "values": {"volume": 11.73, "a": 5.879, "b": 7.468, "c": 5.343}, "minus_measured": {"volume": 0.24, "a": 0.023, "b": 0.067, "c": 0.041}, "volume_above_measured_percent": 2.1, "magnetic_order": "ferromagnetic, undecided"}, {"method": "MS2", "program": "VASP 6.6.1", "values": {"volume": 11.24, "a": 5.857, "b": 7.33, "c": 5.235}, "minus_measured": {"volume": -0.25, "a": 0.001, "b": -0.071, "c": -0.067}, "volume_above_measured_percent": -2.2, "magnetic_order": "antiferromagnetic"}, {"method": "revTPSS", "program": "VASP 6.6.1", "values": {"volume": 11.31, "a": 5.864, "b": 7.359, "c": 5.243}, "minus_measured": {"volume": -0.18, "a": 0.008, "b": -0.042, "c": -0.059}, "volume_above_measured_percent": -1.5, "magnetic_order": "antiferromagnetic"}, {"method": "r²SCAN", "program": "our DFT code", "values": {"volume": 11.34, "a": 5.836, "b": 7.371, "c": 5.272}, "minus_measured": {"volume": -0.15, "a": -0.02, "b": -0.03, "c": -0.03}, "volume_above_measured_percent": -1.3, "magnetic_order": "antiferromagnetic", "vCPU_hours": 5.1, "longest_run": "Our DFT code, r²SCAN relaxation (40 atoms, 48 k-points, spin-polarised, 11 steps): 3.7 min on 16 vCPUs (AMD EPYC)"}, {"method": "r²SCAN+D3", "program": "our DFT code", "values": {"volume": 11.24, "a": 5.813, "b": 7.359, "c": 5.256}, "minus_measured": {"volume": -0.25, "a": -0.043, "b": -0.042, "c": -0.046}, "volume_above_measured_percent": -2.2, "magnetic_order": "antiferromagnetic", "vCPU_hours": 9.1, "longest_run": "Our DFT code, r²SCAN+D3 relaxation (40 atoms, 48 k-points, spin-polarised, 10 steps): 5.0 min on 16 vCPUs (Intel Xeon)"}, {"method": "r²SCAN+D4", "program": "our DFT code", "values": {"volume": 11.26, "a": 5.819, "b": 7.359, "c": 5.26}, "minus_measured": {"volume": -0.23, "a": -0.037, "b": -0.042, "c": -0.042}, "volume_above_measured_percent": -2.0, "magnetic_order": "antiferromagnetic", "vCPU_hours": 8.7, "longest_run": "Our DFT code, r²SCAN+D4 relaxation (40 atoms, 54 k-points, spin-polarised, 7 steps): 4.3 min on 16 vCPUs (Intel Xeon)"}, {"method": "r²SCAN+rVV10", "program": "our DFT code", "values": {"volume": 11.22, "a": 5.807, "b": 7.359, "c": 5.252}, "minus_measured": {"volume": -0.27, "a": -0.049, "b": -0.042, "c": -0.05}, "volume_above_measured_percent": -2.3, "magnetic_order": "antiferromagnetic", "vCPU_hours": 11, "longest_run": "Our DFT code, r²SCAN+rVV10 relaxation (40 atoms, 48 k-points, spin-polarised, 8 steps): 6.1 min on 16 vCPUs (Intel Xeon)"}, {"method": "SCAN", "program": "VASP 6.6.1", "values": {"volume": 11.25, "a": 5.819, "b": 7.368, "c": 5.249}, "minus_measured": {"volume": -0.24, "a": -0.037, "b": -0.033, "c": -0.053}, "volume_above_measured_percent": -2.1, "magnetic_order": "antiferromagnetic"}], "functionals with a Hubbard U": [{"method": "PBE+U", "program": "our DFT code", "values": {"volume": 11.85, "a": 5.934, "b": 7.462, "c": 5.35}, "minus_measured": {"volume": 0.36, "a": 0.078, "b": 0.061, "c": 0.048}, "volume_above_measured_percent": 3.1, "magnetic_order": "ferromagnetic", "vCPU_hours": 2.9, "longest_run": "Our DFT code, PBE+U single point (40 atoms, 80 k-points, spin-polarised): 2.0 min on 16 vCPUs (Intel Xeon)"}, {"method": "r²SCAN+U", "program": "our DFT code", "values": {"volume": 11.44, "a": 5.845, "b": 7.403, "c": 5.287}, "minus_measured": {"volume": -0.05, "a": -0.011, "b": 0.002, "c": -0.015}, "volume_above_measured_percent": -0.4, "magnetic_order": "ferromagnetic", "vCPU_hours": 5.9, "longest_run": "Our DFT code, r²SCAN+U relaxation (40 atoms, 96 k-points, spin-polarised, 6 steps): 6.4 min on 16 vCPUs (Intel Xeon)"}], "hybrid functionals": [{"method": "B3LYP", "program": "our DFT code", "values": {"volume": 11.76, "a": 5.967, "b": 7.378, "c": 5.342}, "minus_measured": {"volume": 0.27, "a": 0.111, "b": -0.023, "c": 0.04}, "volume_above_measured_percent": 2.4, "magnetic_order": "antiferromagnetic", "vCPU_hours": 18, "longest_run": "Our DFT code, B3LYP relaxation (20 atoms, 32 k-points, spin-polarised, 8 steps): 18 min on 16 vCPUs (Intel Xeon)"}, {"method": "HSE06", "program": "our DFT code", "values": {"volume": 11.39, "a": 5.881, "b": 7.332, "c": 5.281}, "minus_measured": {"volume": -0.1, "a": 0.025, "b": -0.069, "c": -0.021}, "volume_above_measured_percent": -0.9, "magnetic_order": "antiferromagnetic", "vCPU_hours": 15, "longest_run": "Our DFT code, HSE06 relaxation (20 atoms, 32 k-points, spin-polarised, 8 steps): 14 min on 16 vCPUs (Intel Xeon)"}, {"method": "HSE06+D3", "program": "our DFT code", "values": {"volume": 11.12, "a": 5.817, "b": 7.302, "c": 5.237}, "minus_measured": {"volume": -0.37, "a": -0.039, "b": -0.099, "c": -0.065}, "volume_above_measured_percent": -3.2, "magnetic_order": "antiferromagnetic", "vCPU_hours": 21, "longest_run": "Our DFT code, HSE06+D3 relaxation (20 atoms, 32 k-points, spin-polarised, 6 steps): 14 min on 16 vCPUs (Intel Xeon)"}, {"method": "HSEsol", "program": "our DFT code", "values": {"volume": 11.07, "a": 5.823, "b": 7.269, "c": 5.231}, "minus_measured": {"volume": -0.42, "a": -0.033, "b": -0.132, "c": -0.071}, "volume_above_measured_percent": -3.6, "magnetic_order": "antiferromagnetic", "vCPU_hours": 14, "longest_run": "Our DFT code, HSEsol relaxation (20 atoms, 32 k-points, spin-polarised, 7 steps): 10 min on 16 vCPUs (Intel Xeon)"}, {"method": "PBE0", "program": "our DFT code", "values": {"volume": 11.39, "a": 5.883, "b": 7.331, "c": 5.282}, "minus_measured": {"volume": -0.1, "a": 0.027, "b": -0.07, "c": -0.02}, "volume_above_measured_percent": -0.9, "magnetic_order": "antiferromagnetic", "vCPU_hours": 16, "longest_run": "Our DFT code, PBE0 relaxation (20 atoms, 32 k-points, spin-polarised, 6 steps): 13 min on 16 vCPUs (Intel Xeon)"}, {"method": "r²SCAN0", "program": "our DFT code", "values": {"volume": 11.24, "a": 5.829, "b": 7.334, "c": 5.259}, "minus_measured": {"volume": -0.25, "a": -0.027, "b": -0.067, "c": -0.043}, "volume_above_measured_percent": -2.2, "magnetic_order": "antiferromagnetic", "vCPU_hours": 15, "longest_run": "Our DFT code, r²SCAN0 relaxation (20 atoms, 32 k-points, spin-polarised, 6 steps): 13 min on 16 vCPUs (Intel Xeon)"}, {"method": "r²SCANh", "program": "our DFT code", "values": {"volume": 11.32, "a": 5.845, "b": 7.35, "c": 5.268}, "minus_measured": {"volume": -0.17, "a": -0.011, "b": -0.051, "c": -0.034}, "volume_above_measured_percent": -1.5, "magnetic_order": "antiferromagnetic", "vCPU_hours": 15, "longest_run": "Our DFT code, r²SCANh relaxation (20 atoms, 32 k-points, spin-polarised, 5 steps): 13 min on 16 vCPUs (Intel Xeon)"}]}, "without_a_value": [{"methods": ["r²SCAN-L in VASP"], "why": "Our set-up doesn't run it."}, {"methods": ["OFR2 in VASP"], "why": "Our set-up doesn't run it."}]}